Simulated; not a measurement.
{"formula": "CaFe4Sb12", "space_group": "Im-3", "property": "magnetic order and moments", "units": {}, "notes": ["The starting structure is a calculated one from the Materials Project, with 17 atoms in the primitive cell.", "The ground states with a U are in PBE+U (U = 3.5 eV on Fe).", "Each ground state has the lowest of a few collinear magnetic orders, which needn't be the real crystal's.", "A method without structure_from relaxed the crystal itself. Its time sums all of its runs on this crystal, with any search of magnetic orders. A method with structure_from starts from that ground state, whose runs its time leaves out, and so does one with relaxed_again_from, which then relaxes the crystal by its own method. Runs on elements and free atoms, which many crystals share, are mostly left out too. Machines differ, so like runs' times can differ severalfold. K-points are counted before symmetry."], "measured": [{"quantity": "magnetic order", "value": "none", "conditions": "down to 2 K, by magnetisation measurements", "source": "Leithe-Jasper et al., Physical Review Letters, 2003"}], "calculated": {"the local density approximation": [{"method": "LDA, among collinear orders", "program": "our DFT code", "values": {"magnetic order": "ferromagnetic"}, "vCPU_hours": 2.3, "longest_run": "Our DFT code, LDA single point (17 atoms, 5×5×5 k-mesh, spin-polarised, light settings): 3.0 min on 16 vCPUs (AMD EPYC)"}], "GGAs": [{"method": "AM05, among collinear orders", "program": "VASP 6.6.1", "values": {"magnetic order": "ferromagnetic"}}, {"method": "BLYP, among collinear orders", "program": "our DFT code", "qualified_as": {"magnetic order": "undecided"}, "values": {"magnetic order": "antiferromagnetic"}, "vCPU_hours": 3.4, "longest_run": "Our DFT code, BLYP single point (17 atoms, 5×5×5 k-mesh, spin-polarised, light settings): 3.7 min on 16 vCPUs (Intel Xeon)"}, {"method": "PBE, among collinear orders", "program": "our DFT code", "values": {"magnetic order": "ferromagnetic"}, "vCPU_hours": 2.5, "longest_run": "Our DFT code, PBE single point (34 atoms, 64 k-points, spin-polarised, light settings): 92 s on 16 vCPUs (AMD EPYC)"}, {"method": "PBEsol, among collinear orders", "program": "our DFT code", "values": {"magnetic order": "ferromagnetic"}, "vCPU_hours": 2.1, "longest_run": "Our DFT code, PBEsol single point (34 atoms, 64 k-points, spin-polarised, light settings): 1.7 min on 16 vCPUs (AMD EPYC)"}, {"method": "revPBE, among collinear orders", "program": "our DFT code", "values": {"magnetic order": "ferromagnetic"}, "vCPU_hours": 1.9, "longest_run": "Our DFT code, revPBE single point (34 atoms, 108 k-points, spin-polarised): 77 s on 16 vCPUs (AMD EPYC)"}, {"method": "RPBE, among collinear orders", "program": "our DFT code", "values": {"magnetic order": "ferromagnetic"}, "vCPU_hours": 1.7, "longest_run": "Our DFT code, RPBE relaxation (34 atoms, 54 k-points, spin-polarised, 7 steps): 49 s on 16 vCPUs (Intel Xeon)"}], "GGAs with dispersion forces": [{"method": "BEEF-vdW, among collinear orders", "program": "VASP 6.6.1", "qualified_as": {"magnetic order": "undecided"}, "values": {"magnetic order": "ferromagnetic"}}, {"method": "optB86b-vdW, among collinear orders", "program": "VASP 6.6.1", "values": {"magnetic order": "ferromagnetic"}}, {"method": "optB88-vdW, among collinear orders", "program": "VASP 6.6.1", "values": {"magnetic order": "ferromagnetic"}}, {"method": "PBE+D3, among collinear orders", "program": "our DFT code", "values": {"magnetic order": "ferromagnetic"}, "vCPU_hours": 3.9, "longest_run": "Our DFT code, PBE+D3 single point (17 atoms, 256 k-points, spin-polarised): 2.5 min on 4 vCPUs (Intel Xeon)"}, {"method": "rev-vdW-DF2, among collinear orders", "program": "VASP 6.6.1", "values": {"magnetic order": "ferromagnetic"}}, {"method": "revPBE+D3, among collinear orders", "program": "our DFT code", "values": {"magnetic order": "ferromagnetic"}, "vCPU_hours": 3.3, "longest_run": "Our DFT code, revPBE+D3 relaxation (68 atoms, 24 k-points, spin-polarised, 4 steps): 2.2 min on 16 vCPUs (Intel Xeon)"}, {"method": "rVV10, among collinear orders", "program": "VASP 6.6.1", "values": {"magnetic order": "ferromagnetic"}}, {"method": "vdW-DF-cx, among collinear orders", "program": "VASP 6.6.1", "values": {"magnetic order": "ferromagnetic"}}, {"method": "vdW-DF2, among collinear orders", "program": "VASP 6.6.1", "values": {"magnetic order": "antiferromagnetic"}}, {"method": "vdW-DF3-opt2, among collinear orders", "program": "VASP 6.6.1", "values": {"magnetic order": "ferromagnetic"}}], "meta-GGAs": [{"method": "MS2, among collinear orders", "program": "VASP 6.6.1", "qualified_as": {"magnetic order": "undecided"}, "notes": ["In our tests on magnetic metals, MS2's runs in VASP on one structure settled in states up to 0.17 eV per atom apart."], "values": {"magnetic order": "ferromagnetic"}}, {"method": "revTPSS, among collinear orders", "program": "VASP 6.6.1", "values": {"magnetic order": "ferromagnetic"}}, {"method": "r²SCAN+D3, among collinear orders", "program": "our DFT code", "notes": ["In our tests, without D3, r²SCAN made most magnetic metals' net moments too large, a few by over half. A weak moment can be several times too large, and even a large one may not be real."], "values": {"magnetic order": "antiferromagnetic"}, "vCPU_hours": 2.2, "longest_run": "Our DFT code, r²SCAN+D3 single point (34 atoms, 128 k-points, spin-polarised): 61 s on 16 vCPUs (AMD EPYC)"}, {"method": "r²SCAN+D4, among collinear orders", "program": "our DFT code", "notes": ["In our tests, without D4, r²SCAN made most magnetic metals' net moments too large, a few by over half. A weak moment can be several times too large, and even a large one may not be real."], "values": {"magnetic order": "antiferromagnetic"}, "vCPU_hours": 2.5, "longest_run": "Our DFT code, r²SCAN+D4 single point with band energies (34 atoms, 128 k-points, bands at 32 k-points, spin-polarised): 2.6 min on 16 vCPUs (AMD EPYC)"}, {"method": "r²SCAN+rVV10, among collinear orders", "program": "our DFT code", "notes": ["In our tests, without rVV10, r²SCAN made most magnetic metals' net moments too large, a few by over half. A weak moment can be several times too large, and even a large one may not be real."], "values": {"magnetic order": "antiferromagnetic"}, "vCPU_hours": 2.3, "longest_run": "Our DFT code, r²SCAN+rVV10 single point with band energies (34 atoms, 128 k-points, bands at 32 k-points, spin-polarised): 74 s on 16 vCPUs (AMD EPYC)"}, {"method": "r²SCAN, among collinear orders", "program": "our DFT code", "notes": ["In our tests r²SCAN made most magnetic metals' net moments too large, a few by over half. A weak moment can be several times too large, and even a large one may not be real."], "values": {"magnetic order": "antiferromagnetic"}, "vCPU_hours": 2.1, "longest_run": "Our DFT code, r²SCAN single point with band energies (34 atoms, 128 k-points, bands at 32 k-points, spin-polarised): 65 s on 16 vCPUs (AMD EPYC)"}, {"method": "r²SCAN, among collinear orders", "program": "VASP 6.6.1", "notes": ["In our tests r²SCAN made most magnetic metals' net moments too large, a few by over half. A weak moment can be several times too large, and even a large one may not be real."], "values": {"magnetic order": "antiferromagnetic"}}], "functionals with a Hubbard U": [{"method": "PBE+U, among collinear orders", "program": "our DFT code", "values": {"magnetic order": "antiferromagnetic"}, "vCPU_hours": 2.3, "longest_run": "Our DFT code, PBE+U search for the lowest filling of the orbitals (17 atoms, 2×2×2 k-mesh, spin-polarised, light settings): 6.1 min on 4 vCPUs (AMD EPYC)"}], "hybrid functionals": [{"method": "B3LYP, among a few collinear orders from r²SCAN's search", "program": "our DFT code", "notes": ["In a magnetic alloy or element, B3LYP has several states of the d orbitals, and one of lower symmetry may lie below this one. In our tests in HSE06 one did in four of eight such metals, by 0.04 to 0.21 eV per atom. Opposed spins can themselves lower the symmetry and reach such a state, so the difference between the two orders may be off by as much."], "values": {"magnetic order": "antiferromagnetic"}, "vCPU_hours": 60, "longest_run": "Our DFT code, B3LYP relaxation (34 atoms, 2×2×2 k-mesh, spin-polarised, 6 steps): 39 min on 32 vCPUs (AMD EPYC)"}, {"method": "HSE06+D3, among a few collinear orders from r²SCAN's search", "program": "our DFT code", "notes": ["In a magnetic alloy or element, HSE06+D3 has several states of the d orbitals, and one of lower symmetry may lie below this one. In our tests in HSE06 one did in four of eight such metals, by 0.04 to 0.21 eV per atom. Opposed spins can themselves lower the symmetry and reach such a state, so the difference between the two orders may be off by as much."], "values": {"magnetic order": "antiferromagnetic"}, "vCPU_hours": 70, "longest_run": "Our DFT code, HSE06+D3 relaxation (34 atoms, 2×2×2 k-mesh, spin-polarised, 6 steps): 92 min on 32 vCPUs (Intel Xeon)"}, {"method": "HSE06, among a few collinear orders from r²SCAN's search", "program": "our DFT code", "notes": ["In a magnetic alloy or element, HSE06 has several states of the d orbitals, and one of lower symmetry may lie below this one. In our tests in HSE06 one did in four of eight such metals, by 0.04 to 0.21 eV per atom. Opposed spins can themselves lower the symmetry and reach such a state, so the difference between the two orders may be off by as much."], "values": {"magnetic order": "antiferromagnetic"}, "vCPU_hours": 60, "longest_run": "Our DFT code, HSE06 relaxation (34 atoms, 2×2×2 k-mesh, spin-polarised, 6 steps): 62 min on 32 vCPUs (Intel Xeon)"}, {"method": "HSEsol, among a few collinear orders from r²SCAN's search", "program": "our DFT code", "notes": ["In a magnetic alloy or element, HSEsol has several states of the d orbitals, and one of lower symmetry may lie below this one. In our tests in HSE06 one did in four of eight such metals, by 0.04 to 0.21 eV per atom. Opposed spins can themselves lower the symmetry and reach such a state, so the difference between the two orders may be off by as much."], "values": {"magnetic order": "antiferromagnetic"}, "vCPU_hours": 31, "longest_run": "Our DFT code, HSEsol relaxation (34 atoms, 2×2×2 k-mesh, spin-polarised, 5 steps): 22 min on 32 vCPUs (AMD EPYC)"}, {"method": "PBE0, among a few collinear orders from r²SCAN's search", "program": "our DFT code", "notes": ["In a magnetic alloy or element, PBE0 has several states of the d orbitals, and one of lower symmetry may lie below this one. In our tests in HSE06 one did in four of eight such metals, by 0.04 to 0.21 eV per atom. Opposed spins can themselves lower the symmetry and reach such a state, so the difference between the two orders may be off by as much."], "values": {"magnetic order": "antiferromagnetic"}, "vCPU_hours": 41, "longest_run": "Our DFT code, PBE0 relaxation (34 atoms, 2×2×2 k-mesh, spin-polarised, 6 steps): 36 min on 32 vCPUs (AMD EPYC)"}, {"method": "r²SCAN0, among a few collinear orders from r²SCAN's search", "program": "our DFT code", "notes": ["In a magnetic alloy or element, r²SCAN0 has several states of the d orbitals, and one of lower symmetry may lie below this one. In our tests in HSE06 one did in four of eight such metals, by 0.04 to 0.21 eV per atom. Opposed spins can themselves lower the symmetry and reach such a state, so the difference between the two orders may be off by as much."], "values": {"magnetic order": "antiferromagnetic"}, "vCPU_hours": 44, "longest_run": "Our DFT code, r²SCAN0 relaxation (34 atoms, 2×2×2 k-mesh, spin-polarised, 6 steps): 40 min on 32 vCPUs (AMD EPYC)"}, {"method": "r²SCANh, among a few collinear orders from r²SCAN's search", "program": "our DFT code", "notes": ["In a magnetic alloy or element, r²SCANh has several states of the d orbitals, and one of lower symmetry may lie below this one. In our tests in HSE06 one did in four of eight such metals, by 0.04 to 0.21 eV per atom. Opposed spins can themselves lower the symmetry and reach such a state, so the difference between the two orders may be off by as much."], "values": {"magnetic order": "antiferromagnetic"}, "vCPU_hours": 37, "longest_run": "Our DFT code, r²SCANh relaxation (34 atoms, 2×2×2 k-mesh, spin-polarised, 5 steps): 32 min on 32 vCPUs (Intel Xeon)"}]}, "without_a_value": [{"methods": ["LAK in VASP"], "why": "It gave no result. It was stopped before it finished."}, {"methods": ["SCAN in VASP"], "why": "Our set-up doesn't run it."}, {"methods": ["OFR2 in VASP"], "why": "It gave no result. The electrons did not reach self-consistency."}]}